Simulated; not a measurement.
{"formula": "Ga4SnSe7", "space_group": "Pc", "property": "cell", "units": {"volume": "Å³ per atom", "a": "Å", "b": "Å", "c": "Å", "β": "degrees"}, "notes": ["The measured volume is a single paper's, mostly at room temperature, and other papers' can differ from it by 1 or 2%.", "A calculated cell leaves out zero-point and thermal expansion, unless its method names them.", "The starting structure is a measured one from the Crystallography Open Database, with 24 atoms in the primitive cell.", "The measured cell has been carried to the calculated one's setting, which needn't be its paper's.", "A method without structure_from relaxed the crystal itself. Its time sums all of its runs on this crystal, with any search of magnetic orders. A method with structure_from starts from that ground state, whose runs its time leaves out, and so does one with relaxed_again_from, which then relaxes the crystal by its own method. Runs on elements and free atoms, which many crystals share, are mostly left out too. Machines differ, so like runs' times can differ severalfold. K-points are counted before symmetry."], "caution": "Some of these results are doubtful; see the notes after them.", "measured": [{"quantity": "volume", "value": 26.25, "conditions": "at an unlisted temperature", "source": "Luo et al., Chemistry of Materials, 2014; COD 4001921"}, {"quantity": "a", "value": 7.577, "conditions": "at an unlisted temperature", "source": "Luo et al., Chemistry of Materials, 2014; COD 4001921"}, {"quantity": "b", "value": 6.666, "conditions": "at an unlisted temperature", "source": "Luo et al., Chemistry of Materials, 2014; COD 4001921"}, {"quantity": "c", "value": 13.023, "conditions": "at an unlisted temperature", "source": "Luo et al., Chemistry of Materials, 2014; COD 4001921"}, {"quantity": "β", "value": 106.68, "conditions": "at an unlisted temperature", "source": "Luo et al., Chemistry of Materials, 2014; COD 4001921"}], "calculated": {"the local density approximation": [{"method": "LDA", "program": "our DFT code", "values": {"volume": 25.11, "a": 7.482, "b": 6.563, "c": 12.854, "β": 107.3}, "minus_measured": {"volume": -1.14, "a": -0.095, "b": -0.103, "c": -0.169, "β": 0.62}, "volume_above_measured_percent": -4.4, "vCPU_hours": 0.65, "longest_run": "Our DFT code, LDA single point with band energies (24 atoms, 18 k-points, bands at 69 k-points): 73 s on 16 vCPUs (AMD EPYC)"}], "GGAs": [{"method": "AM05", "program": "VASP 6.6.1", "values": {"volume": 27.01, "a": 7.62, "b": 6.742, "c": 13.15, "β": 106.34}, "minus_measured": {"volume": 0.76, "a": 0.043, "b": 0.076, "c": 0.127, "β": -0.34}, "volume_above_measured_percent": 2.9}, {"method": "BLYP", "program": "our DFT code", "values": {"volume": 30.75, "a": 7.95, "b": 7.03, "c": 13.717, "β": 105.74}, "minus_measured": {"volume": 4.5, "a": 0.373, "b": 0.364, "c": 0.694, "β": -0.94}, "volume_above_measured_percent": 17.1, "vCPU_hours": 0.62, "longest_run": "Our DFT code, BLYP single point (24 atoms, 18 k-points, spin-polarised): 42 s on 4 vCPUs (AMD EPYC)"}, {"method": "PBE", "program": "VASP 6.6.1", "values": {"volume": 28.23, "a": 7.733, "b": 6.841, "c": 13.343, "β": 106.29}, "minus_measured": {"volume": 1.98, "a": 0.156, "b": 0.175, "c": 0.32, "β": -0.39}, "volume_above_measured_percent": 7.5}, {"method": "PBE", "program": "our DFT code", "values": {"volume": 28.21, "a": 7.731, "b": 6.839, "c": 13.337, "β": 106.23}, "minus_measured": {"volume": 1.96, "a": 0.154, "b": 0.173, "c": 0.314, "β": -0.45}, "volume_above_measured_percent": 7.5, "vCPU_hours": 0.41, "longest_run": "Our DFT code, PBE single point (24 atoms, 18 k-points, spin-polarised): 39 s on 4 vCPUs (AMD EPYC)"}, {"method": "PBEsol", "program": "our DFT code", "values": {"volume": 26.18, "a": 7.565, "b": 6.665, "c": 13.027, "β": 106.93}, "minus_measured": {"volume": -0.07, "a": -0.012, "b": -0.001, "c": 0.004, "β": 0.25}, "volume_above_measured_percent": -0.3, "vCPU_hours": 0.72, "longest_run": "Our DFT code, PBEsol single point with band energies (24 atoms, 18 k-points, bands at 56 k-points): 1.7 min on 16 vCPUs (Intel Xeon)"}, {"method": "PBEsol", "program": "VASP 6.6.1", "values": {"volume": 26.23, "a": 7.572, "b": 6.669, "c": 13.039, "β": 107.02}, "minus_measured": {"volume": -0.02, "a": -0.005, "b": 0.003, "c": 0.016, "β": 0.34}, "volume_above_measured_percent": -0.1}, {"method": "revPBE", "program": "our DFT code", "values": {"volume": 29.65, "a": 7.832, "b": 6.953, "c": 13.55, "β": 105.37}, "minus_measured": {"volume": 3.4, "a": 0.255, "b": 0.287, "c": 0.527, "β": -1.31}, "volume_above_measured_percent": 12.9, "vCPU_hours": 0.96, "longest_run": "Our DFT code, revPBE single point with band energies (24 atoms, 12 k-points, bands at 27 k-points): 69 s on 16 vCPUs (Intel Xeon)"}, {"method": "RPBE", "program": "our DFT code", "values": {"volume": 30.19, "a": 7.87, "b": 6.99, "c": 13.63, "β": 104.91}, "minus_measured": {"volume": 3.94, "a": 0.293, "b": 0.324, "c": 0.607, "β": -1.77}, "volume_above_measured_percent": 15.0, "vCPU_hours": 0.51, "longest_run": "Our DFT code, RPBE single point (24 atoms, 18 k-points, spin-polarised): 41 s on 4 vCPUs (AMD EPYC)"}], "GGAs with dispersion forces": [{"method": "BEEF-vdW", "program": "VASP 6.6.1", "values": {"volume": 28.71, "a": 7.782, "b": 6.871, "c": 13.417, "β": 106.18}, "minus_measured": {"volume": 2.46, "a": 0.205, "b": 0.205, "c": 0.394, "β": -0.5}, "volume_above_measured_percent": 9.4}, {"method": "optB86b-vdW", "program": "VASP 6.6.1", "values": {"volume": 26.74, "a": 7.631, "b": 6.709, "c": 13.112, "β": 107.02}, "minus_measured": {"volume": 0.49, "a": 0.054, "b": 0.043, "c": 0.089, "β": 0.34}, "volume_above_measured_percent": 1.9}, {"method": "optB88-vdW", "program": "VASP 6.6.1", "values": {"volume": 27.34, "a": 7.687, "b": 6.757, "c": 13.204, "β": 106.95}, "minus_measured": {"volume": 1.09, "a": 0.11, "b": 0.091, "c": 0.181, "β": 0.27}, "volume_above_measured_percent": 4.1}, {"method": "PBE+D3", "program": "our DFT code", "caution": "Some of these results are doubtful; see the notes after them.", "values": {"volume": 26.38, "a": 7.605, "b": 6.666, "c": 13.04, "β": 106.72}, "minus_measured": {"volume": 0.13, "a": 0.028, "b": 0.0, "c": 0.017, "β": 0.04}, "volume_above_measured_percent": 0.5, "vCPU_hours": 0.62, "longest_run": "Our DFT code, PBE+D3 single point with band energies (24 atoms, 18 k-points, bands at 55 k-points): 67 s on 16 vCPUs (AMD EPYC)"}, {"method": "rev-vdW-DF2", "program": "VASP 6.6.1", "values": {"volume": 26.88, "a": 7.644, "b": 6.719, "c": 13.134, "β": 107.03}, "minus_measured": {"volume": 0.63, "a": 0.067, "b": 0.053, "c": 0.111, "β": 0.35}, "volume_above_measured_percent": 2.4}, {"method": "revPBE+D3", "program": "our DFT code", "caution": "Some of these results are doubtful; see the notes after them.", "values": {"volume": 25.82, "a": 7.572, "b": 6.607, "c": 12.933, "β": 106.74}, "minus_measured": {"volume": -0.43, "a": -0.005, "b": -0.059, "c": -0.09, "β": 0.06}, "volume_above_measured_percent": -1.7, "vCPU_hours": 0.41, "longest_run": "Our DFT code, revPBE+D3 single point (24 atoms, 18 k-points, spin-polarised): 39 s on 4 vCPUs (AMD EPYC)"}, {"method": "rVV10", "program": "VASP 6.6.1", "values": {"volume": 27.76, "a": 7.738, "b": 6.786, "c": 13.277, "β": 107.12}, "minus_measured": {"volume": 1.51, "a": 0.161, "b": 0.12, "c": 0.254, "β": 0.44}, "volume_above_measured_percent": 5.8}, {"method": "vdW-DF-cx", "program": "VASP 6.6.1", "values": {"volume": 26.26, "a": 7.586, "b": 6.669, "c": 13.032, "β": 107.08}, "minus_measured": {"volume": 0.01, "a": 0.009, "b": 0.003, "c": 0.009, "β": 0.4}, "volume_above_measured_percent": 0.0}, {"method": "vdW-DF2", "program": "VASP 6.6.1", "values": {"volume": 30.32, "a": 7.948, "b": 6.996, "c": 13.664, "β": 106.74}, "minus_measured": {"volume": 4.07, "a": 0.371, "b": 0.33, "c": 0.641, "β": 0.06}, "volume_above_measured_percent": 15.5}, {"method": "vdW-DF3-opt2", "program": "VASP 6.6.1", "values": {"volume": 26.63, "a": 7.627, "b": 6.696, "c": 13.096, "β": 107.11}, "minus_measured": {"volume": 0.38, "a": 0.05, "b": 0.03, "c": 0.073, "β": 0.43}, "volume_above_measured_percent": 1.4}], "meta-GGAs": [{"method": "LAK", "program": "VASP 6.6.1", "values": {"volume": 28.4, "a": 7.774, "b": 6.829, "c": 13.365, "β": 106.13}, "minus_measured": {"volume": 2.15, "a": 0.197, "b": 0.163, "c": 0.342, "β": -0.55}, "volume_above_measured_percent": 8.2}, {"method": "MS2", "program": "VASP 6.6.1", "values": {"volume": 26.97, "a": 7.631, "b": 6.735, "c": 13.13, "β": 106.39}, "minus_measured": {"volume": 0.72, "a": 0.054, "b": 0.069, "c": 0.107, "β": -0.29}, "volume_above_measured_percent": 2.7}, {"method": "OFR2", "program": "VASP 6.6.1", "values": {"volume": 26.17, "a": 7.57, "b": 6.664, "c": 13.013, "β": 106.87}, "minus_measured": {"volume": -0.08, "a": -0.007, "b": -0.002, "c": -0.01, "β": 0.19}, "volume_above_measured_percent": -0.3}, {"method": "r²SCAN", "program": "our DFT code", "values": {"volume": 27.14, "a": 7.648, "b": 6.748, "c": 13.162, "β": 106.48}, "minus_measured": {"volume": 0.89, "a": 0.071, "b": 0.082, "c": 0.139, "β": -0.2}, "volume_above_measured_percent": 3.4, "vCPU_hours": 0.8, "longest_run": "Our DFT code, r²SCAN single point with band energies (24 atoms, 18 k-points, bands at 68 k-points): 50 s on 16 vCPUs (AMD EPYC)"}, {"method": "r²SCAN", "program": "VASP 6.6.1", "values": {"volume": 27.09, "a": 7.645, "b": 6.742, "c": 13.155, "β": 106.49}, "minus_measured": {"volume": 0.84, "a": 0.068, "b": 0.076, "c": 0.132, "β": -0.19}, "volume_above_measured_percent": 3.2}, {"method": "r²SCAN", "program": "ABINIT 10.8.3", "values": {"volume": 27.06, "a": 7.641, "b": 6.74, "c": 13.151, "β": 106.48}, "minus_measured": {"volume": 0.81, "a": 0.064, "b": 0.074, "c": 0.128, "β": -0.2}, "volume_above_measured_percent": 3.1}, {"method": "r²SCAN+D3", "program": "our DFT code", "caution": "Some of these results are doubtful; see the notes after them.", "values": {"volume": 26.47, "a": 7.601, "b": 6.679, "c": 13.056, "β": 106.57}, "minus_measured": {"volume": 0.22, "a": 0.024, "b": 0.013, "c": 0.033, "β": -0.11}, "volume_above_measured_percent": 0.8, "vCPU_hours": 0.57, "longest_run": "Our DFT code, r²SCAN+D3 single point with band energies (24 atoms, 18 k-points, bands at 68 k-points): 38 s on 16 vCPUs (AMD EPYC)"}, {"method": "r²SCAN+D4", "program": "our DFT code", "values": {"volume": 26.51, "a": 7.604, "b": 6.688, "c": 13.065, "β": 106.75}, "minus_measured": {"volume": 0.26, "a": 0.027, "b": 0.022, "c": 0.042, "β": 0.07}, "volume_above_measured_percent": 1.0, "vCPU_hours": 0.58, "longest_run": "Our DFT code, r²SCAN+D4 single point with band energies (24 atoms, 18 k-points, bands at 68 k-points): 41 s on 16 vCPUs (AMD EPYC)"}, {"method": "r²SCAN+rVV10", "program": "our DFT code", "values": {"volume": 26.37, "a": 7.592, "b": 6.676, "c": 13.044, "β": 106.78}, "minus_measured": {"volume": 0.12, "a": 0.015, "b": 0.01, "c": 0.021, "β": 0.1}, "volume_above_measured_percent": 0.5, "vCPU_hours": 0.57, "longest_run": "Our DFT code, r²SCAN+rVV10 single point with band energies (24 atoms, 18 k-points, bands at 68 k-points): 38 s on 16 vCPUs (AMD EPYC)"}], "hybrid functionals": [{"method": "B3LYP", "program": "our DFT code", "values": {"volume": 29.41, "a": 7.837, "b": 6.922, "c": 13.515, "β": 105.64}, "minus_measured": {"volume": 3.16, "a": 0.26, "b": 0.256, "c": 0.492, "β": -1.04}, "volume_above_measured_percent": 12.0, "vCPU_hours": 2.4, "longest_run": "Our DFT code, B3LYP relaxation (24 atoms, 12 k-points, 9 steps): 1.8 min on 32 vCPUs (AMD EPYC)"}, {"method": "HSE06", "program": "our DFT code", "values": {"volume": 27.46, "a": 7.665, "b": 6.777, "c": 13.212, "β": 106.18}, "minus_measured": {"volume": 1.21, "a": 0.088, "b": 0.111, "c": 0.189, "β": -0.5}, "volume_above_measured_percent": 4.6, "vCPU_hours": 2.6, "longest_run": "Our DFT code, HSE06 single point with band energies (24 atoms, 9 k-points, bands at 1 k-point): 94 s on 16 vCPUs (Intel Xeon)"}, {"method": "HSE06", "program": "VASP 6.6.1", "values": {"volume": 27.08, "a": 7.617, "b": 6.727, "c": 13.201, "β": 106.12}, "minus_measured": {"volume": 0.83, "a": 0.04, "b": 0.061, "c": 0.178, "β": -0.56}, "volume_above_measured_percent": 3.1}, {"method": "HSE06+D3", "program": "our DFT code", "caution": "Some of these results are doubtful; see the notes after them.", "values": {"volume": 25.6, "a": 7.539, "b": 6.586, "c": 12.907, "β": 106.53}, "minus_measured": {"volume": -0.65, "a": -0.038, "b": -0.08, "c": -0.116, "β": -0.15}, "volume_above_measured_percent": -2.5, "vCPU_hours": 1.8, "longest_run": "Our DFT code, HSE06+D3 relaxation (24 atoms, 12 k-points, 6 steps): 1.8 min on 16 vCPUs (AMD EPYC)"}, {"method": "HSEsol", "program": "our DFT code", "values": {"volume": 26.15, "a": 7.559, "b": 6.662, "c": 13.008, "β": 106.66}, "minus_measured": {"volume": -0.1, "a": -0.018, "b": -0.004, "c": -0.015, "β": -0.02}, "volume_above_measured_percent": -0.4, "vCPU_hours": 11, "longest_run": "Our DFT code, HSEsol relaxation (24 atoms, 12 k-points, 7 steps): 16 min on 32 vCPUs (Intel Xeon)"}, {"method": "PBE0", "program": "our DFT code", "values": {"volume": 27.38, "a": 7.659, "b": 6.769, "c": 13.198, "β": 106.16}, "minus_measured": {"volume": 1.13, "a": 0.082, "b": 0.103, "c": 0.175, "β": -0.52}, "volume_above_measured_percent": 4.3, "vCPU_hours": 3.7, "longest_run": "Our DFT code, PBE0 single point with band energies (24 atoms, 18 k-points, bands at 3 k-points): 3.7 min on 32 vCPUs (Intel Xeon)"}, {"method": "r²SCAN0", "program": "our DFT code", "values": {"volume": 26.84, "a": 7.621, "b": 6.721, "c": 13.109, "β": 106.36}, "minus_measured": {"volume": 0.59, "a": 0.044, "b": 0.055, "c": 0.086, "β": -0.32}, "volume_above_measured_percent": 2.3, "vCPU_hours": 2.2, "longest_run": "Our DFT code, r²SCAN0 relaxation (24 atoms, 12 k-points, 6 steps): 79 s on 32 vCPUs (AMD EPYC)"}, {"method": "r²SCANh", "program": "our DFT code", "values": {"volume": 27.0, "a": 7.635, "b": 6.737, "c": 13.134, "β": 106.43}, "minus_measured": {"volume": 0.75, "a": 0.058, "b": 0.071, "c": 0.111, "β": -0.25}, "volume_above_measured_percent": 2.8, "vCPU_hours": 2.5, "longest_run": "Our DFT code, r²SCANh relaxation (24 atoms, 12 k-points, 6 steps): 94 s on 32 vCPUs (AMD EPYC)"}]}, "without_a_value": [{"methods": ["SCAN in VASP"], "why": "It gave no result. The electrons did not reach self-consistency."}, {"methods": ["revTPSS in VASP"], "why": "Our set-up doesn't run it."}, {"methods": ["r²SCAN-L in VASP"], "why": "Our set-up doesn't run it."}], "notes_on_the_results": {"notes_on_several_methods": [{"methods": ["PBE+D3", "revPBE+D3", "r²SCAN+D3", "HSE06+D3"], "note": "D3's coefficients change steeply with this crystal's size, which may have given it a false cell, energy, modulus or magnetic order."}]}}